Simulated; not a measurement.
{"formula": "LiF", "space_group": "Fm-3m", "property": "permittivity and refractive index", "units": {}, "notes": ["A static permittivity can change greatly with temperature where a phonon is soft.", "An index that is measured with visible or near-infrared light lies above its long-wavelength limit, and the more so the nearer the light is to the gap.", "The starting structure is a measured one from the Crystallography Open Database, with 2 atoms in the primitive cell.", "A method without structure_from relaxed the crystal itself. Its time sums all of its runs on this crystal, with any search of magnetic orders. A method with structure_from starts from that ground state, whose runs its time leaves out, and so does one with relaxed_again_from, which then relaxes the crystal by its own method. Runs on elements and free atoms, which many crystals share, are mostly left out too. Machines differ, so like runs' times can differ severalfold. K-points are counted before symmetry."], "measured": [{"quantity": "static permittivity", "value": 8.9, "source": "quoted by Stupka, arXiv:1601.08107, 2016"}, {"quantity": "electronic permittivity", "value": 1.92, "source": "quoted by Riemelmoser et al., Nature Communications, 2026"}, {"quantity": "refractive index", "value": 1.391, "conditions": "for light of 589 nm", "source": "quoted by Swanson and Tatge, 1953"}], "calculated": {"the local density approximation": [{"method": "LDA", "program": "dft", "structure_from": "LDA", "calculation": "the dielectric response", "qualified_as": {"refractive index": "of the electrons alone, at long wavelengths; not at the measured wavelength"}, "values": {"static permittivity": 8.2, "electronic permittivity": 2.12, "refractive index": 1.46}, "minus_measured": {"static permittivity": -0.7, "electronic permittivity": 0.2}, "vCPU_hours": 0.0044, "longest_run": "LDA DFPT Γ-point phonons, permittivity and Born charges with their ground state (2 atoms, 8×8×8 k-mesh): 4 s on 4 vCPUs (Intel Xeon)"}], "GGAs": [{"method": "BLYP", "program": "dft", "structure_from": "BLYP", "calculation": "the dielectric response", "qualified_as": {"refractive index": "of the electrons alone, at long wavelengths; not at the measured wavelength"}, "values": {"static permittivity": 12.6, "electronic permittivity": 2.02, "refractive index": 1.42}, "minus_measured": {"static permittivity": 3.7, "electronic permittivity": 0.1}, "vCPU_hours": 0.0022, "longest_run": "BLYP DFPT Γ-point phonons, permittivity and Born charges with their ground state (2 atoms, 8×8×8 k-mesh): 2 s on 4 vCPUs (Intel Xeon)"}, {"method": "PBE", "program": "dft", "structure_from": "PBE", "calculation": "the dielectric response", "qualified_as": {"refractive index": "of the electrons alone, at long wavelengths; not at the measured wavelength"}, "values": {"static permittivity": 11.1, "electronic permittivity": 2.05, "refractive index": 1.43}, "minus_measured": {"static permittivity": 2.2, "electronic permittivity": 0.13}, "vCPU_hours": 0.0056, "longest_run": "PBE DFPT Γ-point phonons, permittivity and Born charges with their ground state (2 atoms, 8×8×8 k-mesh): 5 s on 4 vCPUs (Intel Xeon)"}, {"method": "PBEsol", "program": "dft", "structure_from": "PBEsol", "calculation": "the dielectric response", "qualified_as": {"refractive index": "of the electrons alone, at long wavelengths; not at the measured wavelength"}, "values": {"static permittivity": 9.43, "electronic permittivity": 2.09, "refractive index": 1.45}, "minus_measured": {"static permittivity": 0.53, "electronic permittivity": 0.17}, "vCPU_hours": 0.0022, "longest_run": "PBEsol DFPT Γ-point phonons, permittivity and Born charges with their ground state (2 atoms, 8×8×8 k-mesh): 2 s on 4 vCPUs (Intel Xeon)"}, {"method": "PBEsol", "program": "dft", "structure_from": "r²SCAN", "calculation": "the electrons' response", "qualified_as": {"electronic permittivity": "on the structure from r²SCAN", "refractive index": "on the structure from r²SCAN, of the electrons alone, at long wavelengths; not at the measured wavelength"}, "values": {"electronic permittivity": 2.09, "refractive index": 1.45}, "minus_measured": {"electronic permittivity": 0.17}, "vCPU_hours": 0.0033, "longest_run": "PBEsol DFPT permittivity and Born charges with their ground state (2 atoms, 8×8×8 k-mesh): 2 s on 4 vCPUs (Intel Xeon)"}, {"method": "revPBE", "program": "dft", "structure_from": "revPBE", "calculation": "the dielectric response", "qualified_as": {"refractive index": "of the electrons alone, at long wavelengths; not at the measured wavelength"}, "values": {"static permittivity": 13.2, "electronic permittivity": 2.01, "refractive index": 1.42}, "minus_measured": {"static permittivity": 4.3, "electronic permittivity": 0.09}, "vCPU_hours": 0.0022, "longest_run": "revPBE DFPT Γ-point phonons, permittivity and Born charges with their ground state (2 atoms, 8×8×8 k-mesh): 2 s on 4 vCPUs (Intel Xeon)"}, {"method": "RPBE", "program": "dft", "structure_from": "RPBE", "calculation": "the dielectric response", "qualified_as": {"refractive index": "of the electrons alone, at long wavelengths; not at the measured wavelength"}, "values": {"static permittivity": 13.7, "electronic permittivity": 2.01, "refractive index": 1.42}, "minus_measured": {"static permittivity": 4.8, "electronic permittivity": 0.09}, "vCPU_hours": 0.0044, "longest_run": "RPBE DFPT Γ-point phonons, permittivity and Born charges with their ground state (2 atoms, 8×8×8 k-mesh): 4 s on 4 vCPUs (Intel Xeon)"}], "GGAs with dispersion forces": [{"method": "PBE+D3", "program": "dft", "structure_from": "PBE+D3", "calculation": "the dielectric response", "qualified_as": {"refractive index": "of the electrons alone, at long wavelengths; not at the measured wavelength"}, "values": {"static permittivity": 9.06, "electronic permittivity": 2.06, "refractive index": 1.44}, "minus_measured": {"static permittivity": 0.16, "electronic permittivity": 0.14}, "vCPU_hours": 0.0044, "longest_run": "PBE+D3 DFPT Γ-point phonons, permittivity and Born charges with their ground state (2 atoms, 8×8×8 k-mesh): 4 s on 4 vCPUs (Intel Xeon)"}, {"method": "revPBE+D3", "program": "dft", "structure_from": "revPBE+D3", "calculation": "the dielectric response", "qualified_as": {"refractive index": "of the electrons alone, at long wavelengths; not at the measured wavelength"}, "values": {"static permittivity": 8.61, "electronic permittivity": 2.05, "refractive index": 1.43}, "minus_measured": {"static permittivity": -0.29, "electronic permittivity": 0.13}, "vCPU_hours": 0.0044, "longest_run": "revPBE+D3 DFPT Γ-point phonons, permittivity and Born charges with their ground state (2 atoms, 8×8×8 k-mesh): 4 s on 4 vCPUs (Intel Xeon)"}], "meta-GGAs": [{"method": "r²SCAN", "program": "dft", "structure_from": "r²SCAN", "calculation": "the dielectric response", "qualified_as": {"refractive index": "of the electrons alone, at long wavelengths; not at the measured wavelength"}, "values": {"static permittivity": 8.51, "electronic permittivity": 1.99, "refractive index": 1.41}, "minus_measured": {"static permittivity": -0.39, "electronic permittivity": 0.07}, "vCPU_hours": 0.0044, "longest_run": "r²SCAN DFPT Γ-point phonons, permittivity and Born charges with their ground state (2 atoms, 8×8×8 k-mesh): 4 s on 4 vCPUs (Intel Xeon)"}, {"method": "r²SCAN", "program": "dft", "structure_from": "r²SCAN+rVV10", "calculation": "the dielectric response", "qualified_as": {"refractive index": "of the electrons alone, at long wavelengths; not at the measured wavelength"}, "values": {"electronic permittivity": 2.0, "refractive index": 1.41}, "minus_measured": {"electronic permittivity": 0.08}, "vCPU_hours": 0.013, "longest_run": "r²SCAN+rVV10 finite-difference Γ-point phonons with their ground state (2 atoms, 8×8×8 k-mesh): 10 s on 4 vCPUs (Intel Xeon 6975P-C)", "time_is_shared_with": ["r²SCAN+rVV10"]}, {"method": "r²SCAN", "program": "dft", "structure_from": "r²SCAN+D4", "calculation": "the dielectric response", "qualified_as": {"refractive index": "of the electrons alone, at long wavelengths; not at the measured wavelength"}, "values": {"electronic permittivity": 2.0, "refractive index": 1.41}, "minus_measured": {"electronic permittivity": 0.08}, "vCPU_hours": 0.01, "longest_run": "r²SCAN+D4 finite-difference Γ-point phonons with their ground state (2 atoms, 8×8×8 k-mesh): 7 s on 4 vCPUs (Intel Xeon)", "time_is_shared_with": ["r²SCAN+D4"]}, {"method": "r²SCAN with independent particles and r²SCAN's gap", "program": "dft", "structure_from": "r²SCAN", "calculation": "an absorption spectrum", "values": {"electronic permittivity": 1.98}, "minus_measured": {"electronic permittivity": 0.06}, "vCPU_hours": 0.0067, "longest_run": "r²SCAN single point with independent-particle optics (2 atoms, 10×10×10 k-mesh, 7 empty bands): 3 s on 4 vCPUs (Intel Xeon)", "time_is_shared_with": ["r²SCAN with independent particles and r²SCAN's gap, at 589 nm", "r²SCAN with independent particles and r²SCAN's gap, at long wavelengths"]}, {"method": "r²SCAN with independent particles and r²SCAN's gap, at 589 nm", "program": "dft", "structure_from": "r²SCAN", "calculation": "an absorption spectrum", "values": {"refractive index": 1.41}, "minus_measured": {"refractive index": 0.02}, "vCPU_hours": 0.0067, "longest_run": "r²SCAN single point with independent-particle optics (2 atoms, 10×10×10 k-mesh, 7 empty bands): 3 s on 4 vCPUs (Intel Xeon)", "time_is_shared_with": ["r²SCAN with independent particles and r²SCAN's gap", "r²SCAN with independent particles and r²SCAN's gap, at long wavelengths"]}, {"method": "r²SCAN with independent particles and r²SCAN's gap, at long wavelengths", "program": "dft", "structure_from": "r²SCAN", "calculation": "an absorption spectrum", "qualified_as": {"refractive index": "not at the measured wavelength"}, "values": {"refractive index": 1.41}, "vCPU_hours": 0.0067, "longest_run": "r²SCAN single point with independent-particle optics (2 atoms, 10×10×10 k-mesh, 7 empty bands): 3 s on 4 vCPUs (Intel Xeon)", "time_is_shared_with": ["r²SCAN with independent particles and r²SCAN's gap", "r²SCAN with independent particles and r²SCAN's gap, at 589 nm"]}, {"method": "r²SCAN+D3", "program": "dft", "structure_from": "r²SCAN+D3", "calculation": "the dielectric response", "qualified_as": {"refractive index": "of the electrons alone, at long wavelengths; not at the measured wavelength"}, "values": {"static permittivity": 7.89, "electronic permittivity": 2.0, "refractive index": 1.41}, "minus_measured": {"static permittivity": -1.01, "electronic permittivity": 0.08}, "vCPU_hours": 0.014, "longest_run": "r²SCAN+D3 DFPT Γ-point phonons, permittivity and Born charges with their ground state (2 atoms, 8×8×8 k-mesh): 13 s on 4 vCPUs (Intel Xeon)"}, {"method": "r²SCAN+D4", "program": "dft", "structure_from": "r²SCAN+D4", "calculation": "the dielectric response", "values": {"static permittivity": 8.33}, "minus_measured": {"static permittivity": -0.57}, "vCPU_hours": 0.01, "longest_run": "r²SCAN+D4 finite-difference Γ-point phonons with their ground state (2 atoms, 8×8×8 k-mesh): 7 s on 4 vCPUs (Intel Xeon)", "time_is_shared_with": ["r²SCAN"]}, {"method": "r²SCAN+rVV10", "program": "dft", "structure_from": "r²SCAN+rVV10", "calculation": "the dielectric response", "values": {"static permittivity": 8.12}, "minus_measured": {"static permittivity": -0.78}, "vCPU_hours": 0.013, "longest_run": "r²SCAN+rVV10 finite-difference Γ-point phonons with their ground state (2 atoms, 8×8×8 k-mesh): 10 s on 4 vCPUs (Intel Xeon 6975P-C)", "time_is_shared_with": ["r²SCAN"]}], "hybrid functionals": [{"method": "B3LYP", "program": "dft", "structure_from": "B3LYP", "calculation": "the dielectric response", "qualified_as": {"refractive index": "of the electrons alone, at long wavelengths; not at the measured wavelength"}, "values": {"static permittivity": 11.0, "electronic permittivity": 1.96, "refractive index": 1.4}, "minus_measured": {"static permittivity": 2.1, "electronic permittivity": 0.04}, "vCPU_hours": 0.1, "longest_run": "B3LYP DFPT Γ-point phonons with their ground state (2 atoms, 8×8×8 k-mesh): 15 s on 16 vCPUs (Intel Xeon)"}, {"method": "HSE06", "program": "dft", "structure_from": "HSE06", "calculation": "the dielectric response", "qualified_as": {"refractive index": "of the electrons alone, at long wavelengths; not at the measured wavelength"}, "values": {"static permittivity": 10.1, "electronic permittivity": 1.96, "refractive index": 1.4}, "minus_measured": {"static permittivity": 1.2, "electronic permittivity": 0.04}, "vCPU_hours": 0.067, "longest_run": "HSE06 DFPT Γ-point phonons with their ground state (2 atoms, 8×8×8 k-mesh): 7 s on 16 vCPUs (Intel Xeon)"}, {"method": "HSE06", "program": "dft", "structure_from": "r²SCAN", "calculation": "the electrons' response", "qualified_as": {"electronic permittivity": "on the structure from r²SCAN", "refractive index": "on the structure from r²SCAN, of the electrons alone, at long wavelengths; not at the measured wavelength"}, "values": {"electronic permittivity": 1.97, "refractive index": 1.4}, "minus_measured": {"electronic permittivity": 0.05}, "vCPU_hours": 0.013, "longest_run": "HSE06 DFPT permittivity and Born charges with their ground state (2 atoms, 5×5×5 k-mesh): 2 s on 16 vCPUs (Intel Xeon)"}, {"method": "HSE06+D3", "program": "dft", "structure_from": "HSE06+D3", "calculation": "the dielectric response", "qualified_as": {"refractive index": "of the electrons alone, at long wavelengths; not at the measured wavelength"}, "values": {"static permittivity": 8.13, "electronic permittivity": 1.98, "refractive index": 1.41}, "minus_measured": {"static permittivity": -0.77, "electronic permittivity": 0.06}, "vCPU_hours": 0.12, "longest_run": "HSE06+D3 DFPT Γ-point phonons with their ground state (2 atoms, 8×8×8 k-mesh): 17 s on 16 vCPUs (Intel Xeon)"}, {"method": "HSEsol", "program": "dft", "structure_from": "HSEsol", "calculation": "the dielectric response", "qualified_as": {"refractive index": "of the electrons alone, at long wavelengths; not at the measured wavelength"}, "values": {"static permittivity": 8.87, "electronic permittivity": 1.99, "refractive index": 1.41}, "minus_measured": {"static permittivity": -0.03, "electronic permittivity": 0.07}, "vCPU_hours": 0.098, "longest_run": "HSEsol DFPT permittivity and Born charges with their ground state (2 atoms, 5×5×5 k-mesh, 6×6×6 k-mesh for the field's response in a reduced basis, 5×5×5 k-mesh for the exact exchange in that response): 9 s on 16 vCPUs (Intel Xeon)"}, {"method": "PBE0", "program": "dft", "structure_from": "PBE0", "calculation": "the dielectric response", "qualified_as": {"refractive index": "of the electrons alone, at long wavelengths; not at the measured wavelength"}, "values": {"static permittivity": 9.89, "electronic permittivity": 1.96, "refractive index": 1.4}, "minus_measured": {"static permittivity": 0.99, "electronic permittivity": 0.04}, "vCPU_hours": 0.093, "longest_run": "PBE0 DFPT Γ-point phonons with their ground state (2 atoms, 8×8×8 k-mesh): 16 s on 16 vCPUs (Intel Xeon)"}, {"method": "r²SCAN with independent particles and HSE06's gap", "program": "dft", "structure_from": "r²SCAN", "calculation": "an absorption spectrum", "values": {"electronic permittivity": 1.92}, "minus_measured": {"electronic permittivity": 0.0}, "vCPU_hours": 0.016, "longest_run": "r²SCAN single point with independent-particle optics (2 atoms, 10×10×10 k-mesh, 7 empty bands): 3 s on 4 vCPUs (Intel Xeon)", "time_is_shared_with": ["r²SCAN with independent particles and HSE06's gap, at 589 nm", "r²SCAN with independent particles and HSE06's gap, at long wavelengths"]}, {"method": "r²SCAN with independent particles and HSE06's gap, at 589 nm", "program": "dft", "structure_from": "r²SCAN", "calculation": "an absorption spectrum", "values": {"refractive index": 1.39}, "minus_measured": {"refractive index": 0.0}, "vCPU_hours": 0.016, "longest_run": "r²SCAN single point with independent-particle optics (2 atoms, 10×10×10 k-mesh, 7 empty bands): 3 s on 4 vCPUs (Intel Xeon)", "time_is_shared_with": ["r²SCAN with independent particles and HSE06's gap", "r²SCAN with independent particles and HSE06's gap, at long wavelengths"]}, {"method": "r²SCAN with independent particles and HSE06's gap, at long wavelengths", "program": "dft", "structure_from": "r²SCAN", "calculation": "an absorption spectrum", "qualified_as": {"refractive index": "not at the measured wavelength"}, "values": {"refractive index": 1.39}, "vCPU_hours": 0.016, "longest_run": "r²SCAN single point with independent-particle optics (2 atoms, 10×10×10 k-mesh, 7 empty bands): 3 s on 4 vCPUs (Intel Xeon)", "time_is_shared_with": ["r²SCAN with independent particles and HSE06's gap", "r²SCAN with independent particles and HSE06's gap, at 589 nm"]}, {"method": "r²SCAN0", "program": "dft", "structure_from": "r²SCAN0", "calculation": "the dielectric response", "qualified_as": {"refractive index": "of the electrons alone, at long wavelengths; not at the measured wavelength"}, "values": {"static permittivity": 8.25, "electronic permittivity": 1.94, "refractive index": 1.39}, "minus_measured": {"static permittivity": -0.65, "electronic permittivity": 0.02}, "vCPU_hours": 0.26, "longest_run": "r²SCAN0 DFPT Γ-point phonons with their ground state (2 atoms, 8×8×8 k-mesh): 46 s on 16 vCPUs (Intel Xeon)"}, {"method": "r²SCANh", "program": "dft", "structure_from": "r²SCANh", "calculation": "the dielectric response", "qualified_as": {"refractive index": "of the electrons alone, at long wavelengths; not at the measured wavelength"}, "values": {"static permittivity": 8.42, "electronic permittivity": 1.97, "refractive index": 1.4}, "minus_measured": {"static permittivity": -0.48, "electronic permittivity": 0.05}, "vCPU_hours": 0.24, "longest_run": "r²SCANh DFPT Γ-point phonons with their ground state (2 atoms, 8×8×8 k-mesh): 45 s on 16 vCPUs (Intel Xeon)"}], "GW and the Bethe–Salpeter equation": [{"method": "r²SCAN with independent particles and G₀W₀'s gap", "program": "dft", "structure_from": "r²SCAN", "calculation": "an absorption spectrum", "values": {"electronic permittivity": 1.8}, "minus_measured": {"electronic permittivity": -0.12}, "vCPU_hours": 0.12, "longest_run": "G₀W₀@r²SCAN quasiparticle energies with their ground state (2 atoms, 8×8×8 k-mesh, 41 bands, 100 eV screening cutoff): 47 s on 4 vCPUs (Intel Xeon)", "time_is_shared_with": ["r²SCAN with independent particles and G₀W₀'s gap, at 589 nm", "r²SCAN with independent particles and G₀W₀'s gap, at long wavelengths"]}, {"method": "r²SCAN with independent particles and G₀W₀'s gap, at 589 nm", "program": "dft", "structure_from": "r²SCAN", "calculation": "an absorption spectrum", "notes": ["A shift to G₀W₀'s gap, with no excitons to draw the absorption back down, tends to make the index and its dispersion too low, most where the gap is wide."], "values": {"refractive index": 1.34}, "minus_measured": {"refractive index": -0.05}, "vCPU_hours": 0.12, "longest_run": "G₀W₀@r²SCAN quasiparticle energies with their ground state (2 atoms, 8×8×8 k-mesh, 41 bands, 100 eV screening cutoff): 47 s on 4 vCPUs (Intel Xeon)", "time_is_shared_with": ["r²SCAN with independent particles and G₀W₀'s gap", "r²SCAN with independent particles and G₀W₀'s gap, at long wavelengths"]}, {"method": "r²SCAN with independent particles and G₀W₀'s gap, at long wavelengths", "program": "dft", "structure_from": "r²SCAN", "calculation": "an absorption spectrum", "qualified_as": {"refractive index": "not at the measured wavelength"}, "notes": ["A shift to G₀W₀'s gap, with no excitons to draw the absorption back down, tends to make the index and its dispersion too low, most where the gap is wide."], "values": {"refractive index": 1.34}, "vCPU_hours": 0.12, "longest_run": "G₀W₀@r²SCAN quasiparticle energies with their ground state (2 atoms, 8×8×8 k-mesh, 41 bands, 100 eV screening cutoff): 47 s on 4 vCPUs (Intel Xeon)", "time_is_shared_with": ["r²SCAN with independent particles and G₀W₀'s gap", "r²SCAN with independent particles and G₀W₀'s gap, at 589 nm"]}]}}